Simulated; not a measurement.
{"formula": "In2BP3O12", "space_group": "P6_3/m", "property": "cell", "units": {"volume": "Å³ per atom", "a": "Å", "c": "Å"}, "notes": ["The measured volume is a single paper's, mostly at room temperature, and other papers' can differ from it by 1 or 2%.", "A calculated cell leaves out zero-point and thermal expansion, unless its method names them.", "The starting structure is a measured one from the Crystallography Open Database, with 36 atoms in the primitive cell.", "A method without structure_from relaxed the crystal itself. Its time sums all of its runs on this crystal, with any search of magnetic orders. A method with structure_from starts from that ground state, whose runs its time leaves out, and so does one with relaxed_again_from, which then relaxes the crystal by its own method. Runs on elements and free atoms, which many crystals share, are mostly left out too. Machines differ, so like runs' times can differ severalfold. K-points are counted before symmetry."], "measured": [{"quantity": "volume", "value": 12.42, "conditions": "at an unlisted temperature", "source": "Zhang et al., Journal of Solid State Chemistry, 2010; COD 1563587"}, {"quantity": "a", "value": 8.17, "conditions": "at an unlisted temperature", "source": "Zhang et al., Journal of Solid State Chemistry, 2010; COD 1563587"}, {"quantity": "c", "value": 7.737, "conditions": "at an unlisted temperature", "source": "Zhang et al., Journal of Solid State Chemistry, 2010; COD 1563587"}], "calculated": {"the local density approximation": [{"method": "LDA", "program": "our DFT code", "values": {"volume": 12.25, "a": 8.132, "c": 7.702}, "minus_measured": {"volume": -0.17, "a": -0.038, "c": -0.035}, "volume_above_measured_percent": -1.4, "vCPU_hours": 0.16, "longest_run": "Our DFT code, LDA single point with band energies (36 atoms, 3×3×3 k-mesh, bands at 48 k-points): 19 s on 16 vCPUs (AMD EPYC)"}], "GGAs": [{"method": "AM05", "program": "VASP 6.6.1", "values": {"volume": 12.9, "a": 8.274, "c": 7.835}, "minus_measured": {"volume": 0.48, "a": 0.104, "c": 0.098}, "volume_above_measured_percent": 3.9}, {"method": "BLYP", "program": "our DFT code", "values": {"volume": 13.56, "a": 8.409, "c": 7.97}, "minus_measured": {"volume": 1.14, "a": 0.239, "c": 0.233}, "volume_above_measured_percent": 9.1, "vCPU_hours": 0.14, "longest_run": "Our DFT code, BLYP single point (36 atoms, 3×3×3 k-mesh, spin-polarised): 12 s on 4 vCPUs (AMD EPYC)"}, {"method": "PBE", "program": "VASP 6.6.1", "values": {"volume": 13.14, "a": 8.317, "c": 7.899}, "minus_measured": {"volume": 0.72, "a": 0.147, "c": 0.162}, "volume_above_measured_percent": 5.8}, {"method": "PBE", "program": "our DFT code", "values": {"volume": 13.17, "a": 8.322, "c": 7.906}, "minus_measured": {"volume": 0.75, "a": 0.152, "c": 0.169}, "volume_above_measured_percent": 6.0, "vCPU_hours": 0.14, "longest_run": "Our DFT code, PBE single point (36 atoms, 3×3×3 k-mesh, spin-polarised): 12 s on 4 vCPUs (AMD EPYC)"}, {"method": "PBEsol", "program": "our DFT code", "values": {"volume": 12.7, "a": 8.225, "c": 7.806}, "minus_measured": {"volume": 0.28, "a": 0.055, "c": 0.069}, "volume_above_measured_percent": 2.2, "vCPU_hours": 0.19, "longest_run": "Our DFT code, PBEsol single point with band energies (36 atoms, 3×3×3 k-mesh, bands at 48 k-points): 25 s on 16 vCPUs (Intel Xeon)"}, {"method": "PBEsol", "program": "VASP 6.6.1", "values": {"volume": 12.7, "a": 8.223, "c": 7.805}, "minus_measured": {"volume": 0.28, "a": 0.053, "c": 0.068}, "volume_above_measured_percent": 2.2}, {"method": "revPBE", "program": "our DFT code", "values": {"volume": 13.53, "a": 8.396, "c": 7.979}, "minus_measured": {"volume": 1.11, "a": 0.226, "c": 0.242}, "volume_above_measured_percent": 8.9, "vCPU_hours": 0.21, "longest_run": "Our DFT code, revPBE single point with band energies (36 atoms, 3×3×3 k-mesh, bands at 48 k-points): 20 s on 16 vCPUs (AMD EPYC)"}, {"method": "RPBE", "program": "our DFT code", "values": {"volume": 13.62, "a": 8.414, "c": 7.999}, "minus_measured": {"volume": 1.2, "a": 0.244, "c": 0.262}, "volume_above_measured_percent": 9.7, "vCPU_hours": 0.15, "longest_run": "Our DFT code, RPBE single point (36 atoms, 3×3×3 k-mesh, spin-polarised): 12 s on 4 vCPUs (AMD EPYC)"}], "GGAs with dispersion forces": [{"method": "BEEF-vdW", "program": "VASP 6.6.1", "values": {"volume": 13.1, "a": 8.294, "c": 7.914}, "minus_measured": {"volume": 0.68, "a": 0.124, "c": 0.177}, "volume_above_measured_percent": 5.4}, {"method": "optB86b-vdW", "program": "VASP 6.6.1", "values": {"volume": 12.61, "a": 8.187, "c": 7.818}, "minus_measured": {"volume": 0.19, "a": 0.017, "c": 0.081}, "volume_above_measured_percent": 1.5}, {"method": "optB88-vdW", "program": "VASP 6.6.1", "values": {"volume": 12.69, "a": 8.208, "c": 7.828}, "minus_measured": {"volume": 0.27, "a": 0.038, "c": 0.091}, "volume_above_measured_percent": 2.1}, {"method": "PBE+D3", "program": "our DFT code", "values": {"volume": 12.77, "a": 8.226, "c": 7.845}, "minus_measured": {"volume": 0.35, "a": 0.056, "c": 0.108}, "volume_above_measured_percent": 2.8, "vCPU_hours": 0.15, "longest_run": "Our DFT code, PBE+D3 single point (36 atoms, 3×3×3 k-mesh, spin-polarised): 12 s on 4 vCPUs (AMD EPYC)"}, {"method": "rev-vdW-DF2", "program": "VASP 6.6.1", "values": {"volume": 12.67, "a": 8.205, "c": 7.824}, "minus_measured": {"volume": 0.25, "a": 0.035, "c": 0.087}, "volume_above_measured_percent": 2.0}, {"method": "revPBE+D3", "program": "our DFT code", "values": {"volume": 12.72, "a": 8.204, "c": 7.859}, "minus_measured": {"volume": 0.3, "a": 0.034, "c": 0.122}, "volume_above_measured_percent": 2.4, "vCPU_hours": 0.14, "longest_run": "Our DFT code, revPBE+D3 single point (36 atoms, 3×3×3 k-mesh, spin-polarised): 13 s on 4 vCPUs (AMD EPYC)"}, {"method": "rVV10", "program": "VASP 6.6.1", "values": {"volume": 12.85, "a": 8.244, "c": 7.858}, "minus_measured": {"volume": 0.43, "a": 0.074, "c": 0.121}, "volume_above_measured_percent": 3.4}, {"method": "vdW-DF-cx", "program": "VASP 6.6.1", "values": {"volume": 12.58, "a": 8.182, "c": 7.814}, "minus_measured": {"volume": 0.16, "a": 0.012, "c": 0.077}, "volume_above_measured_percent": 1.3}, {"method": "vdW-DF2", "program": "VASP 6.6.1", "values": {"volume": 13.32, "a": 8.343, "c": 7.955}, "minus_measured": {"volume": 0.9, "a": 0.173, "c": 0.218}, "volume_above_measured_percent": 7.2}, {"method": "vdW-DF3-opt2", "program": "VASP 6.6.1", "values": {"volume": 12.59, "a": 8.185, "c": 7.81}, "minus_measured": {"volume": 0.17, "a": 0.015, "c": 0.073}, "volume_above_measured_percent": 1.3}], "meta-GGAs": [{"method": "LAK", "program": "VASP 6.6.1", "values": {"volume": 12.69, "a": 8.217, "c": 7.811}, "minus_measured": {"volume": 0.27, "a": 0.047, "c": 0.074}, "volume_above_measured_percent": 2.1}, {"method": "MS2", "program": "VASP 6.6.1", "values": {"volume": 12.55, "a": 8.185, "c": 7.787}, "minus_measured": {"volume": 0.13, "a": 0.015, "c": 0.05}, "volume_above_measured_percent": 1.0}, {"method": "revTPSS", "program": "VASP 6.6.1", "values": {"volume": 12.92, "a": 8.267, "c": 7.857}, "minus_measured": {"volume": 0.5, "a": 0.097, "c": 0.12}, "volume_above_measured_percent": 4.0}, {"method": "r²SCAN", "program": "our DFT code", "values": {"volume": 12.63, "a": 8.205, "c": 7.8}, "minus_measured": {"volume": 0.21, "a": 0.035, "c": 0.063}, "volume_above_measured_percent": 1.7, "vCPU_hours": 0.2, "longest_run": "Our DFT code, r²SCAN single point (36 atoms, 3×3×3 k-mesh, spin-polarised): 20 s on 4 vCPUs (AMD EPYC)"}, {"method": "r²SCAN", "program": "VASP 6.6.1", "values": {"volume": 12.61, "a": 8.2, "c": 7.798}, "minus_measured": {"volume": 0.19, "a": 0.03, "c": 0.061}, "volume_above_measured_percent": 1.5}, {"method": "r²SCAN", "program": "ABINIT 10.8.3", "values": {"volume": 12.65, "a": 8.213, "c": 7.798}, "minus_measured": {"volume": 0.23, "a": 0.043, "c": 0.061}, "volume_above_measured_percent": 1.8}, {"method": "r²SCAN+D3", "program": "our DFT code", "values": {"volume": 12.47, "a": 8.166, "c": 7.771}, "minus_measured": {"volume": 0.05, "a": -0.004, "c": 0.034}, "volume_above_measured_percent": 0.3, "vCPU_hours": 0.27, "longest_run": "Our DFT code, r²SCAN+D3 single point with band energies (36 atoms, 3×3×3 k-mesh, bands at 48 k-points): 29 s on 16 vCPUs (Intel Xeon)"}, {"method": "r²SCAN+D4", "program": "our DFT code", "values": {"volume": 12.47, "a": 8.164, "c": 7.774}, "minus_measured": {"volume": 0.05, "a": -0.006, "c": 0.037}, "volume_above_measured_percent": 0.3, "vCPU_hours": 0.18, "longest_run": "Our DFT code, r²SCAN+D4 single point (36 atoms, 3×3×3 k-mesh, spin-polarised): 16 s on 4 vCPUs (AMD EPYC)"}, {"method": "r²SCAN+rVV10", "program": "our DFT code", "values": {"volume": 12.4, "a": 8.147, "c": 7.768}, "minus_measured": {"volume": -0.02, "a": -0.023, "c": 0.031}, "volume_above_measured_percent": -0.2, "vCPU_hours": 0.24, "longest_run": "Our DFT code, r²SCAN+rVV10 single point (36 atoms, 3×3×3 k-mesh, spin-polarised): 18 s on 16 vCPUs (Intel Xeon)"}, {"method": "SCAN", "program": "VASP 6.6.1", "values": {"volume": 12.53, "a": 8.183, "c": 7.776}, "minus_measured": {"volume": 0.11, "a": 0.013, "c": 0.039}, "volume_above_measured_percent": 0.8}], "hybrid functionals": [{"method": "B3LYP", "program": "our DFT code", "values": {"volume": 13.14, "a": 8.329, "c": 7.873}, "minus_measured": {"volume": 0.72, "a": 0.159, "c": 0.136}, "volume_above_measured_percent": 5.8, "vCPU_hours": 0.77, "longest_run": "Our DFT code, B3LYP relaxation (36 atoms, 2×2×2 k-mesh, 7 steps): 88 s on 16 vCPUs (Intel Xeon)"}, {"method": "HSE06", "program": "our DFT code", "values": {"volume": 12.82, "a": 8.255, "c": 7.818}, "minus_measured": {"volume": 0.4, "a": 0.085, "c": 0.081}, "volume_above_measured_percent": 3.2, "vCPU_hours": 0.53, "longest_run": "Our DFT code, HSE06 single point (36 atoms, 3×3×3 k-mesh): 32 s on 16 vCPUs (AMD EPYC)"}, {"method": "HSE06", "program": "VASP 6.6.1", "values": {"volume": 12.8, "a": 8.252, "c": 7.815}, "minus_measured": {"volume": 0.38, "a": 0.082, "c": 0.078}, "volume_above_measured_percent": 3.0}, {"method": "HSE06+D3", "program": "our DFT code", "values": {"volume": 12.43, "a": 8.162, "c": 7.756}, "minus_measured": {"volume": 0.01, "a": -0.008, "c": 0.019}, "volume_above_measured_percent": 0.1, "vCPU_hours": 0.62, "longest_run": "Our DFT code, HSE06+D3 relaxation (36 atoms, 2×2×2 k-mesh, 7 steps): 57 s on 16 vCPUs (AMD EPYC)"}, {"method": "HSEsol", "program": "our DFT code", "values": {"volume": 12.5, "a": 8.188, "c": 7.752}, "minus_measured": {"volume": 0.08, "a": 0.018, "c": 0.015}, "volume_above_measured_percent": 0.6, "vCPU_hours": 1.8, "longest_run": "Our DFT code, HSEsol relaxation (36 atoms, 2×2×2 k-mesh, 7 steps): 4.1 min on 16 vCPUs (AMD EPYC)"}, {"method": "PBE0", "program": "our DFT code", "values": {"volume": 12.81, "a": 8.253, "c": 7.816}, "minus_measured": {"volume": 0.39, "a": 0.083, "c": 0.079}, "volume_above_measured_percent": 3.1, "vCPU_hours": 0.5, "longest_run": "Our DFT code, PBE0 relaxation (36 atoms, 2×2×2 k-mesh, 7 steps): 34 s on 16 vCPUs (AMD EPYC)"}, {"method": "r²SCAN0", "program": "our DFT code", "values": {"volume": 12.49, "a": 8.182, "c": 7.757}, "minus_measured": {"volume": 0.07, "a": 0.012, "c": 0.02}, "volume_above_measured_percent": 0.6, "vCPU_hours": 0.52, "longest_run": "Our DFT code, r²SCAN0 relaxation (36 atoms, 2×2×2 k-mesh, 6 steps): 31 s on 16 vCPUs (AMD EPYC)"}, {"method": "r²SCANh", "program": "our DFT code", "values": {"volume": 12.57, "a": 8.196, "c": 7.782}, "minus_measured": {"volume": 0.15, "a": 0.026, "c": 0.045}, "volume_above_measured_percent": 1.2, "vCPU_hours": 0.49, "longest_run": "Our DFT code, r²SCANh relaxation (36 atoms, 2×2×2 k-mesh, 5 steps): 36 s on 16 vCPUs (AMD EPYC)"}]}, "without_a_value": [{"methods": ["r²SCAN-L in VASP"], "why": "Our set-up doesn't run it."}, {"methods": ["OFR2 in VASP"], "why": "Our set-up doesn't run it."}]}